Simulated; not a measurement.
{"formula": "Na2Ga2GeS6", "space_group": "Fdd2", "property": "cell", "units": {"volume": "Å³ per atom", "a": "Å", "b": "Å", "c": "Å"}, "notes": ["The measured volume is a single paper's, mostly at room temperature, and other papers' can differ from it by 1 or 2%.", "A calculated cell leaves out zero-point and thermal expansion, unless its method names them.", "The starting structure is a measured one from the Crystallography Open Database, with 22 atoms in the primitive cell.", "A method without structure_from relaxed the crystal itself. Its time sums all of its runs on this crystal, with any search of magnetic orders. A method with structure_from starts from that ground state, whose runs its time leaves out, and so does one with relaxed_again_from, which then relaxes the crystal by its own method. Runs on elements and free atoms, which many crystals share, are mostly left out too. Machines differ, so like runs' times can differ severalfold. K-points are counted before symmetry."], "measured": [{"quantity": "volume", "value": 23.31, "conditions": "at an unlisted temperature", "source": "Yohannan and Vidyasagar, Journal of Solid State Chemistry, 2016; COD 1561497"}, {"quantity": "a", "value": 12.405, "conditions": "at an unlisted temperature", "source": "Yohannan and Vidyasagar, Journal of Solid State Chemistry, 2016; COD 1561497"}, {"quantity": "b", "value": 22.73, "conditions": "at an unlisted temperature", "source": "Yohannan and Vidyasagar, Journal of Solid State Chemistry, 2016; COD 1561497"}, {"quantity": "c", "value": 7.274, "conditions": "at an unlisted temperature", "source": "Yohannan and Vidyasagar, Journal of Solid State Chemistry, 2016; COD 1561497"}], "calculated": {"the local density approximation": [{"method": "LDA", "program": "our DFT code", "values": {"volume": 22.17, "a": 12.454, "b": 22.133, "c": 7.079}, "minus_measured": {"volume": -1.14, "a": 0.049, "b": -0.597, "c": -0.195}, "volume_above_measured_percent": -4.9, "vCPU_hours": 0.096, "longest_run": "Our DFT code, LDA relaxation (22 atoms, 20 k-points, 7 steps): 24 s on 4 vCPUs (AMD EPYC)"}], "GGAs": [{"method": "AM05", "program": "VASP 6.6.1", "values": {"volume": 24.08, "a": 12.54, "b": 22.7, "c": 7.446}, "minus_measured": {"volume": 0.77, "a": 0.135, "b": -0.03, "c": 0.172}, "volume_above_measured_percent": 3.3}, {"method": "BLYP", "program": "our DFT code", "values": {"volume": 26.13, "a": 12.814, "b": 23.679, "c": 7.579}, "minus_measured": {"volume": 2.82, "a": 0.409, "b": 0.949, "c": 0.305}, "volume_above_measured_percent": 12.1, "vCPU_hours": 0.12, "longest_run": "Our DFT code, BLYP relaxation (22 atoms, 21 k-points, 7 steps): 28 s on 4 vCPUs (AMD EPYC)"}, {"method": "PBE", "program": "VASP 6.6.1", "values": {"volume": 24.65, "a": 12.652, "b": 22.982, "c": 7.461}, "minus_measured": {"volume": 1.34, "a": 0.247, "b": 0.252, "c": 0.187}, "volume_above_measured_percent": 5.8}, {"method": "PBE", "program": "our DFT code", "values": {"volume": 24.65, "a": 12.655, "b": 22.98, "c": 7.458}, "minus_measured": {"volume": 1.34, "a": 0.25, "b": 0.25, "c": 0.184}, "volume_above_measured_percent": 5.7, "vCPU_hours": 0.12, "longest_run": "Our DFT code, PBE relaxation (22 atoms, 21 k-points, 8 steps): 33 s on 4 vCPUs (AMD EPYC)"}, {"method": "PBEsol", "program": "our DFT code", "values": {"volume": 23.37, "a": 12.529, "b": 22.442, "c": 7.313}, "minus_measured": {"volume": 0.06, "a": 0.124, "b": -0.288, "c": 0.039}, "volume_above_measured_percent": 0.3, "vCPU_hours": 0.11, "longest_run": "Our DFT code, PBEsol relaxation (22 atoms, 21 k-points, 5 steps): 25 s on 4 vCPUs (AMD EPYC)"}, {"method": "PBEsol", "program": "VASP 6.6.1", "values": {"volume": 23.37, "a": 12.542, "b": 22.451, "c": 7.303}, "minus_measured": {"volume": 0.06, "a": 0.137, "b": -0.279, "c": 0.029}, "volume_above_measured_percent": 0.3}, {"method": "revPBE", "program": "our DFT code", "values": {"volume": 25.86, "a": 12.72, "b": 23.35, "c": 7.661}, "minus_measured": {"volume": 2.55, "a": 0.315, "b": 0.62, "c": 0.387}, "volume_above_measured_percent": 10.9, "vCPU_hours": 0.12, "longest_run": "Our DFT code, revPBE relaxation (22 atoms, 21 k-points, 8 steps): 30 s on 4 vCPUs (AMD EPYC)"}, {"method": "RPBE", "program": "our DFT code", "values": {"volume": 26.09, "a": 12.751, "b": 23.458, "c": 7.677}, "minus_measured": {"volume": 2.78, "a": 0.346, "b": 0.728, "c": 0.403}, "volume_above_measured_percent": 12.0, "vCPU_hours": 0.1, "longest_run": "Our DFT code, RPBE relaxation (22 atoms, 21 k-points, 8 steps): 25 s on 4 vCPUs (AMD EPYC)"}], "GGAs with dispersion forces": [{"method": "BEEF-vdW", "program": "VASP 6.6.1", "values": {"volume": 24.7, "a": 12.704, "b": 23.073, "c": 7.416}, "minus_measured": {"volume": 1.39, "a": 0.299, "b": 0.343, "c": 0.142}, "volume_above_measured_percent": 6.0}, {"method": "optB86b-vdW", "program": "VASP 6.6.1", "values": {"volume": 23.46, "a": 12.648, "b": 22.536, "c": 7.243}, "minus_measured": {"volume": 0.15, "a": 0.243, "b": -0.194, "c": -0.031}, "volume_above_measured_percent": 0.7}, {"method": "optB88-vdW", "program": "VASP 6.6.1", "values": {"volume": 23.71, "a": 12.69, "b": 22.707, "c": 7.242}, "minus_measured": {"volume": 0.4, "a": 0.285, "b": -0.023, "c": -0.032}, "volume_above_measured_percent": 1.7}, {"method": "PBE+D3", "program": "our DFT code", "values": {"volume": 23.04, "a": 12.59, "b": 22.428, "c": 7.18}, "minus_measured": {"volume": -0.27, "a": 0.185, "b": -0.302, "c": -0.094}, "volume_above_measured_percent": -1.2, "vCPU_hours": 0.099, "longest_run": "Our DFT code, PBE+D3 relaxation (22 atoms, 21 k-points, 7 steps): 24 s on 4 vCPUs (AMD EPYC)"}, {"method": "rev-vdW-DF2", "program": "VASP 6.6.1", "values": {"volume": 23.61, "a": 12.646, "b": 22.614, "c": 7.264}, "minus_measured": {"volume": 0.3, "a": 0.241, "b": -0.116, "c": -0.01}, "volume_above_measured_percent": 1.3}, {"method": "revPBE+D3", "program": "our DFT code", "values": {"volume": 22.61, "a": 12.565, "b": 22.222, "c": 7.127}, "minus_measured": {"volume": -0.7, "a": 0.16, "b": -0.508, "c": -0.147}, "volume_above_measured_percent": -3.0, "vCPU_hours": 0.11, "longest_run": "Our DFT code, revPBE+D3 relaxation (22 atoms, 21 k-points, 8 steps): 28 s on 4 vCPUs (AMD EPYC)"}, {"method": "rVV10", "program": "VASP 6.6.1", "values": {"volume": 23.87, "a": 12.727, "b": 22.829, "c": 7.23}, "minus_measured": {"volume": 0.56, "a": 0.322, "b": 0.099, "c": -0.044}, "volume_above_measured_percent": 2.4}, {"method": "vdW-DF-cx", "program": "VASP 6.6.1", "values": {"volume": 23.44, "a": 12.625, "b": 22.423, "c": 7.286}, "minus_measured": {"volume": 0.13, "a": 0.22, "b": -0.307, "c": 0.012}, "volume_above_measured_percent": 0.6}, {"method": "vdW-DF2", "program": "VASP 6.6.1", "values": {"volume": 25.42, "a": 12.898, "b": 23.52, "c": 7.373}, "minus_measured": {"volume": 2.11, "a": 0.493, "b": 0.79, "c": 0.099}, "volume_above_measured_percent": 9.1}, {"method": "vdW-DF3-opt2", "program": "VASP 6.6.1", "values": {"volume": 23.36, "a": 12.629, "b": 22.535, "c": 7.222}, "minus_measured": {"volume": 0.05, "a": 0.224, "b": -0.195, "c": -0.052}, "volume_above_measured_percent": 0.2}], "meta-GGAs": [{"method": "LAK", "program": "VASP 6.6.1", "values": {"volume": 24.05, "a": 12.673, "b": 22.966, "c": 7.271}, "minus_measured": {"volume": 0.74, "a": 0.268, "b": 0.236, "c": -0.003}, "volume_above_measured_percent": 3.2}, {"method": "MS2", "program": "VASP 6.6.1", "values": {"volume": 23.66, "a": 12.571, "b": 22.616, "c": 7.324}, "minus_measured": {"volume": 0.35, "a": 0.166, "b": -0.114, "c": 0.05}, "volume_above_measured_percent": 1.5}, {"method": "OFR2", "program": "VASP 6.6.1", "values": {"volume": 23.12, "a": 12.55, "b": 22.432, "c": 7.226}, "minus_measured": {"volume": -0.19, "a": 0.145, "b": -0.298, "c": -0.048}, "volume_above_measured_percent": -0.8}, {"method": "revTPSS", "program": "VASP 6.6.1", "values": {"volume": 24.05, "a": 12.642, "b": 22.613, "c": 7.402}, "minus_measured": {"volume": 0.74, "a": 0.237, "b": -0.117, "c": 0.128}, "volume_above_measured_percent": 3.2}, {"method": "r²SCAN", "program": "our DFT code", "values": {"volume": 23.74, "a": 12.588, "b": 22.667, "c": 7.322}, "minus_measured": {"volume": 0.43, "a": 0.183, "b": -0.063, "c": 0.048}, "volume_above_measured_percent": 1.9, "vCPU_hours": 0.16, "longest_run": "Our DFT code, r²SCAN single point (22 atoms, 21 k-points, spin-polarised): 28 s on 4 vCPUs (AMD EPYC)"}, {"method": "r²SCAN", "program": "VASP 6.6.1", "values": {"volume": 23.74, "a": 12.604, "b": 22.668, "c": 7.312}, "minus_measured": {"volume": 0.43, "a": 0.199, "b": -0.062, "c": 0.038}, "volume_above_measured_percent": 1.9}, {"method": "r²SCAN", "program": "ABINIT 10.8.3", "values": {"volume": 23.84, "a": 12.597, "b": 22.696, "c": 7.337}, "minus_measured": {"volume": 0.53, "a": 0.192, "b": -0.034, "c": 0.063}, "volume_above_measured_percent": 2.3}, {"method": "r²SCAN+D3", "program": "our DFT code", "values": {"volume": 23.06, "a": 12.579, "b": 22.44, "c": 7.191}, "minus_measured": {"volume": -0.25, "a": 0.174, "b": -0.29, "c": -0.083}, "volume_above_measured_percent": -1.0, "vCPU_hours": 0.22, "longest_run": "Our DFT code, r²SCAN+D3 single point (22 atoms, 81 k-points): 31 s on 4 vCPUs (AMD EPYC)"}, {"method": "r²SCAN+D4", "program": "our DFT code", "values": {"volume": 23.22, "a": 12.582, "b": 22.486, "c": 7.223}, "minus_measured": {"volume": -0.09, "a": 0.177, "b": -0.244, "c": -0.051}, "volume_above_measured_percent": -0.4, "vCPU_hours": 0.15, "longest_run": "Our DFT code, r²SCAN+D4 single point (22 atoms, 21 k-points, spin-polarised): 27 s on 4 vCPUs (AMD EPYC)"}, {"method": "r²SCAN+rVV10", "program": "our DFT code", "values": {"volume": 23.17, "a": 12.592, "b": 22.459, "c": 7.21}, "minus_measured": {"volume": -0.14, "a": 0.187, "b": -0.271, "c": -0.064}, "volume_above_measured_percent": -0.6, "vCPU_hours": 0.21, "longest_run": "Our DFT code, r²SCAN+rVV10 single point (22 atoms, 21 k-points, spin-polarised): 29 s on 4 vCPUs (AMD EPYC)"}, {"method": "r²SCAN-L", "program": "VASP 6.6.1", "values": {"volume": 23.55, "a": 12.604, "b": 22.616, "c": 7.27}, "minus_measured": {"volume": 0.24, "a": 0.199, "b": -0.114, "c": -0.004}, "volume_above_measured_percent": 1.0}, {"method": "SCAN", "program": "VASP 6.6.1", "values": {"volume": 23.48, "a": 12.597, "b": 22.6, "c": 7.257}, "minus_measured": {"volume": 0.17, "a": 0.192, "b": -0.13, "c": -0.017}, "volume_above_measured_percent": 0.7}], "hybrid functionals": [{"method": "B3LYP", "program": "our DFT code", "values": {"volume": 25.24, "a": 12.673, "b": 23.347, "c": 7.506}, "minus_measured": {"volume": 1.93, "a": 0.268, "b": 0.617, "c": 0.232}, "volume_above_measured_percent": 8.3, "vCPU_hours": 0.8, "longest_run": "Our DFT code, B3LYP relaxation (22 atoms, 9 k-points, 7 steps): 88 s on 16 vCPUs (AMD EPYC)"}, {"method": "HSE06", "program": "our DFT code", "values": {"volume": 24.13, "a": 12.574, "b": 22.77, "c": 7.416}, "minus_measured": {"volume": 0.82, "a": 0.169, "b": 0.04, "c": 0.142}, "volume_above_measured_percent": 3.5, "vCPU_hours": 0.99, "longest_run": "Our DFT code, HSE06 single point with band energies (22 atoms, 15 k-points, bands at 2 k-points): 85 s on 16 vCPUs (Intel Xeon)"}, {"method": "HSE06", "program": "VASP 6.6.1", "values": {"volume": 24.14, "a": 12.555, "b": 22.757, "c": 7.435}, "minus_measured": {"volume": 0.83, "a": 0.15, "b": 0.027, "c": 0.161}, "volume_above_measured_percent": 3.6}, {"method": "HSE06+D3", "program": "our DFT code", "values": {"volume": 22.39, "a": 12.506, "b": 22.194, "c": 7.099}, "minus_measured": {"volume": -0.92, "a": 0.101, "b": -0.536, "c": -0.175}, "volume_above_measured_percent": -3.9, "vCPU_hours": 0.68, "longest_run": "Our DFT code, r²SCAN+rVV10 single point (22 atoms, 81 k-points): 35 s on 16 vCPUs (Intel Xeon)"}, {"method": "HSEsol", "program": "our DFT code", "values": {"volume": 23.24, "a": 12.485, "b": 22.431, "c": 7.303}, "minus_measured": {"volume": -0.07, "a": 0.08, "b": -0.299, "c": 0.029}, "volume_above_measured_percent": -0.3, "vCPU_hours": 1.7, "longest_run": "Our DFT code, HSEsol relaxation (22 atoms, 9 k-points, 5 steps): 4.0 min on 16 vCPUs (AMD EPYC)"}, {"method": "PBE0", "program": "our DFT code", "values": {"volume": 24.06, "a": 12.56, "b": 22.744, "c": 7.412}, "minus_measured": {"volume": 0.75, "a": 0.155, "b": 0.014, "c": 0.138}, "volume_above_measured_percent": 3.2, "vCPU_hours": 0.74, "longest_run": "Our DFT code, PBE0 single point with band energies (22 atoms, 15 k-points, bands at 2 k-points): 83 s on 16 vCPUs (Intel Xeon)"}, {"method": "r²SCAN0", "program": "our DFT code", "values": {"volume": 23.56, "a": 12.539, "b": 22.583, "c": 7.321}, "minus_measured": {"volume": 0.25, "a": 0.134, "b": -0.147, "c": 0.047}, "volume_above_measured_percent": 1.1, "vCPU_hours": 0.89, "longest_run": "Our DFT code, r²SCAN0 single point with band energies (22 atoms, 15 k-points, bands at 2 k-points): 77 s on 16 vCPUs (Intel Xeon)"}, {"method": "r²SCANh", "program": "our DFT code", "values": {"volume": 23.68, "a": 12.573, "b": 22.635, "c": 7.323}, "minus_measured": {"volume": 0.37, "a": 0.168, "b": -0.095, "c": 0.049}, "volume_above_measured_percent": 1.6, "vCPU_hours": 0.6, "longest_run": "Our DFT code, r²SCANh relaxation (22 atoms, 9 k-points, 4 steps): 60 s on 16 vCPUs (AMD EPYC)"}]}}